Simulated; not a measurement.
{"formula": "Cr2GeC", "space_group": "P6_3/mmc", "property": "magnetic order and moments", "units": {}, "notes": ["The starting structure is a calculated one from the Materials Project, with 8 atoms in the primitive cell.", "Each ground state has the lowest of a few collinear magnetic orders, which needn't be the real crystal's.", "A method without structure_from relaxed the crystal itself. Its time sums all of its runs on this crystal, with any search of magnetic orders. A method with structure_from starts from that ground state, whose runs its time leaves out, and so does one with relaxed_again_from, which then relaxes the crystal by its own method. Runs on elements and free atoms, which many crystals share, are mostly left out too. Machines differ, so like runs' times can differ severalfold. K-points are counted before symmetry."], "measured": [{"quantity": "magnetic order", "value": "none", "conditions": "down to 2 K, by SQUID magnetometry, on a polycrystal", "source": "Liu et al., Physical Review B, 2014"}], "calculated": {"the local density approximation": [{"method": "LDA, among collinear orders", "program": "our DFT code", "values": {"magnetic order": "none"}, "vCPU_hours": 0.28, "longest_run": "Our DFT code, LDA relaxation (8 atoms, 432 k-points, spin-polarised, 7 steps): 26 s on 4 vCPUs (Intel Xeon)"}], "GGAs": [{"method": "AM05, among collinear orders", "program": "VASP 6.6.1", "values": {"magnetic order": "none"}}, {"method": "BLYP, among collinear orders", "program": "our DFT code", "values": {"magnetic order": "antiferromagnetic"}, "vCPU_hours": 1.3, "longest_run": "Our DFT code, BLYP relaxation (8 atoms, 676 k-points, spin-polarised, 8 steps): 1.9 min on 4 vCPUs (Intel Xeon)"}, {"method": "PBE, among collinear orders", "program": "our DFT code", "values": {"magnetic order": "antiferromagnetic"}, "vCPU_hours": 1.2, "longest_run": "Our DFT code, PBE relaxation (8 atoms, 432 k-points, spin-polarised, 12 steps): 92 s on 4 vCPUs (Intel Xeon)"}, {"method": "PBEsol, among collinear orders", "program": "our DFT code", "qualified_as": {"magnetic order": "undecided"}, "values": {"magnetic order": "antiferromagnetic"}, "vCPU_hours": 0.9, "longest_run": "Our DFT code, PBEsol relaxation (8 atoms, 432 k-points, spin-polarised, 8 steps): 43 s on 4 vCPUs (Intel Xeon)"}, {"method": "revPBE, among collinear orders", "program": "our DFT code", "values": {"magnetic order": "antiferromagnetic"}, "vCPU_hours": 1.0, "longest_run": "Our DFT code, revPBE single point (8 atoms, 432 k-points, spin-polarised, light settings): 70 s on 16 vCPUs (Intel Xeon)"}, {"method": "RPBE, among collinear orders", "program": "our DFT code", "values": {"magnetic order": "antiferromagnetic"}, "vCPU_hours": 1.7, "longest_run": "Our DFT code, RPBE relaxation (16 atoms, 273 k-points, spin-polarised, 8 steps): 75 s on 16 vCPUs (Intel Xeon)"}], "GGAs with dispersion forces": [{"method": "BEEF-vdW, among collinear orders", "program": "VASP 6.6.1", "values": {"magnetic order": "antiferromagnetic"}}, {"method": "optB86b-vdW, among collinear orders", "program": "VASP 6.6.1", "values": {"magnetic order": "antiferromagnetic"}}, {"method": "optB88-vdW, among collinear orders", "program": "VASP 6.6.1", "values": {"magnetic order": "antiferromagnetic"}}, {"method": "PBE+D3, among collinear orders", "program": "our DFT code", "values": {"magnetic order": "antiferromagnetic"}, "vCPU_hours": 1.3, "longest_run": "Our DFT code, PBE+D3 single point (8 atoms, 432 k-points, spin-polarised, light settings): 4.6 min on 4 vCPUs (Intel Xeon)"}, {"method": "rev-vdW-DF2, among collinear orders", "program": "VASP 6.6.1", "values": {"magnetic order": "antiferromagnetic"}}, {"method": "revPBE+D3, among collinear orders", "program": "our DFT code", "values": {"magnetic order": "antiferromagnetic"}, "vCPU_hours": 1.0, "longest_run": "Our DFT code, revPBE+D3 single point (8 atoms, 432 k-points, spin-polarised, light settings): 96 s on 4 vCPUs (AMD EPYC)"}, {"method": "rVV10, among collinear orders", "program": "VASP 6.6.1", "values": {"magnetic order": "antiferromagnetic"}}, {"method": "vdW-DF-cx, among collinear orders", "program": "VASP 6.6.1", "values": {"magnetic order": "antiferromagnetic"}}, {"method": "vdW-DF2, among collinear orders", "program": "VASP 6.6.1", "values": {"magnetic order": "antiferromagnetic"}}, {"method": "vdW-DF3-opt2, among collinear orders", "program": "VASP 6.6.1", "values": {"magnetic order": "antiferromagnetic"}}], "meta-GGAs": [{"method": "LAK, among collinear orders", "program": "VASP 6.6.1", "values": {"magnetic order": "antiferromagnetic"}}, {"method": "MS2, among collinear orders", "program": "VASP 6.6.1", "qualified_as": {"magnetic order": "undecided"}, "notes": ["In our tests on magnetic metals, MS2's runs in VASP on one structure settled in states up to 0.17 eV per atom apart."], "values": {"magnetic order": "ferrimagnetic"}, "notes_on_the_results": {"notes": ["The list has an opposed order 302 meV per magnetic atom below parallel spins, and no final run has, so they probably reached different fillings of the orbitals.", "The order is in doubt, and the difference isn't counted as a coupling of the spins.", "Its ground state is ferrimagnetic by opposed spins, unequal in size or number, on sites that are all alike in the starting structure."]}}, {"method": "revTPSS, among collinear orders", "program": "VASP 6.6.1", "values": {"magnetic order": "antiferromagnetic"}}, {"method": "r²SCAN+D3, among collinear orders", "program": "our DFT code", "notes": ["In our tests, without D3, r²SCAN made most magnetic metals' net moments too large, a few by over half. A weak moment can be several times too large, and even a large one may not be real."], "values": {"magnetic order": "antiferromagnetic"}, "vCPU_hours": 3.9, "longest_run": "Our DFT code, r²SCAN+D3 relaxation (8 atoms, 676 k-points, spin-polarised, 6 steps): 5.2 min on 16 vCPUs (Intel Xeon)"}, {"method": "r²SCAN+D4, among collinear orders", "program": "our DFT code", "notes": ["In our tests, without D4, r²SCAN made most magnetic metals' net moments too large, a few by over half. A weak moment can be several times too large, and even a large one may not be real."], "values": {"magnetic order": "ferrimagnetic"}, "vCPU_hours": 3.5, "longest_run": "Our DFT code, r²SCAN+D4 relaxation, with its SCF unconverged (8 atoms, 676 k-points, spin-polarised, 7 steps): 4.8 min on 16 vCPUs (Intel Xeon)"}, {"method": "r²SCAN+rVV10, among collinear orders", "program": "our DFT code", "notes": ["In our tests, without rVV10, r²SCAN made most magnetic metals' net moments too large, a few by over half. A weak moment can be several times too large, and even a large one may not be real."], "values": {"magnetic order": "ferrimagnetic"}, "vCPU_hours": 2.6, "longest_run": "Our DFT code, r²SCAN+rVV10 relaxation (8 atoms, 676 k-points, spin-polarised, 6 steps): 99 s on 16 vCPUs (AMD EPYC)"}, {"method": "r²SCAN, among collinear orders", "program": "our DFT code", "notes": ["In our tests r²SCAN made most magnetic metals' net moments too large, a few by over half. A weak moment can be several times too large, and even a large one may not be real."], "values": {"magnetic order": "antiferromagnetic"}, "vCPU_hours": 3.2, "longest_run": "Our DFT code, r²SCAN relaxation (8 atoms, 588 k-points, spin-polarised, 9 steps): 3.3 min on 16 vCPUs (Intel Xeon)"}, {"method": "r²SCAN, among collinear orders", "program": "VASP 6.6.1", "notes": ["In our tests r²SCAN made most magnetic metals' net moments too large, a few by over half. A weak moment can be several times too large, and even a large one may not be real."], "values": {"magnetic order": "antiferromagnetic"}}, {"method": "SCAN, among collinear orders", "program": "VASP 6.6.1", "values": {"magnetic order": "antiferromagnetic"}}], "hybrid functionals": [{"method": "B3LYP, among a few collinear orders from r²SCAN's search", "program": "our DFT code", "notes": ["In a magnetic alloy or element, B3LYP has several states of the d orbitals, and one of lower symmetry may lie below this one. In our tests in HSE06 one did in four of eight such metals, by 0.04 to 0.21 eV per atom. Opposed spins can themselves lower the symmetry and reach such a state, so the difference between the two orders may be off by as much."], "values": {"magnetic order": "antiferromagnetic"}, "vCPU_hours": 19, "longest_run": "Our DFT code, B3LYP relaxation (8 atoms, 243 k-points, spin-polarised, 5 steps): 20 min on 16 vCPUs (Intel Xeon)"}, {"method": "HSE06+D3, among a few collinear orders from r²SCAN's search", "program": "our DFT code", "qualified_as": {"magnetic order": "its energy against the other sort of order wasn't established"}, "values": {"magnetic order": "antiferromagnetic"}, "vCPU_hours": 9.7, "longest_run": "Our DFT code, HSE06+D3 relaxation (8 atoms, 243 k-points, spin-polarised, 5 steps): 7.8 min on 16 vCPUs (AMD EPYC)"}, {"method": "HSE06, among a few collinear orders from r²SCAN's search", "program": "our DFT code", "notes": ["In a magnetic alloy or element, HSE06 has several states of the d orbitals, and one of lower symmetry may lie below this one. In our tests in HSE06 one did in four of eight such metals, by 0.04 to 0.21 eV per atom. Opposed spins can themselves lower the symmetry and reach such a state, so the difference between the two orders may be off by as much."], "values": {"magnetic order": "antiferromagnetic"}, "vCPU_hours": 11, "longest_run": "Our DFT code, HSE06 relaxation (8 atoms, 243 k-points, spin-polarised, 5 steps): 7.0 min on 16 vCPUs (AMD EPYC)"}, {"method": "HSEsol, among a few collinear orders from r²SCAN's search", "program": "our DFT code", "qualified_as": {"magnetic order": "its energy against the other sort of order wasn't established"}, "values": {"magnetic order": "antiferromagnetic"}, "vCPU_hours": 9.8, "longest_run": "Our DFT code, HSEsol relaxation (8 atoms, 243 k-points, spin-polarised, 6 steps): 8.3 min on 16 vCPUs (Intel Xeon)"}, {"method": "PBE0, among a few collinear orders from r²SCAN's search", "program": "our DFT code", "notes": ["In a magnetic alloy or element, PBE0 has several states of the d orbitals, and one of lower symmetry may lie below this one. In our tests in HSE06 one did in four of eight such metals, by 0.04 to 0.21 eV per atom. Opposed spins can themselves lower the symmetry and reach such a state, so the difference between the two orders may be off by as much."], "values": {"magnetic order": "antiferromagnetic"}, "vCPU_hours": 22, "longest_run": "Our DFT code, PBE0 relaxation (8 atoms, 243 k-points, spin-polarised, 5 steps): 18 min on 16 vCPUs (AMD EPYC)"}, {"method": "r²SCAN0, among a few collinear orders from r²SCAN's search", "program": "our DFT code", "notes": ["In a magnetic alloy or element, r²SCAN0 has several states of the d orbitals, and one of lower symmetry may lie below this one. In our tests in HSE06 one did in four of eight such metals, by 0.04 to 0.21 eV per atom. Opposed spins can themselves lower the symmetry and reach such a state, so the difference between the two orders may be off by as much."], "values": {"magnetic order": "antiferromagnetic"}, "vCPU_hours": 12, "longest_run": "Our DFT code, r²SCAN0 relaxation (8 atoms, 243 k-points, spin-polarised, 5 steps): 6.9 min on 16 vCPUs (AMD EPYC)"}, {"method": "r²SCANh, among a few collinear orders from r²SCAN's search", "program": "our DFT code", "qualified_as": {"magnetic order": "its energy against the other sort of order wasn't established"}, "values": {"magnetic order": "antiferromagnetic"}, "vCPU_hours": 13, "longest_run": "Our DFT code, r²SCANh relaxation (8 atoms, 243 k-points, spin-polarised, 12 steps): 25 min on 16 vCPUs (Intel Xeon)"}]}, "without_a_value": [{"methods": ["PBE+U in our DFT code"], "why": "Our set-up doesn't run it: PBE+U's Hubbard U and elements' energies were fitted to oxides, and don't hold in an alloy."}, {"methods": ["OFR2 in VASP"], "why": "It gave no result. The electrons settled in another state when the bands were calculated."}]}